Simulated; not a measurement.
{"formula": "Cr", "space_group": "Im-3m", "property": "sound and Debye temperature", "units": {"longitudinal speed of sound": "km/s", "transverse speed of sound": "km/s", "Debye temperature": "K"}, "notes": ["The starting structure is a measured one from the Crystallography Open Database, with 1 atom in the primitive cell.", "Each ground state has the lowest of a few collinear magnetic orders, which needn't be the real crystal's.", "A method without structure_from relaxed the crystal itself. Its time sums all of its runs on this crystal, with any search of magnetic orders. A method with structure_from starts from that ground state, whose runs its time leaves out, and so does one with relaxed_again_from, which then relaxes the crystal by its own method. Runs on elements and free atoms, which many crystals share, are mostly left out too. Machines differ, so like runs' times can differ severalfold. K-points are counted before symmetry."], "caution": "Some of these results are doubtful; see the notes after them.", "measured": [{"quantity": "longitudinal speed of sound", "value": 6.61, "conditions": "at 293 K", "source": "quoted by Wikipedia"}, {"quantity": "transverse speed of sound", "value": 4, "conditions": "at 293 K", "source": "quoted by Wikipedia"}, {"quantity": "Debye temperature", "value": 630, "conditions": "in the low-temperature limit", "source": "quoted by Chen and Sundman, Acta Materialia, 2001"}], "calculated": {"the local density approximation": [{"method": "LDA, from the elastic constants", "program": "our DFT code", "structure_from": "LDA", "calculation": "Christoffel's equation for sound", "values": {"longitudinal speed of sound": 7.8, "transverse speed of sound": 4.14, "Debye temperature": 616}, "minus_measured": {"longitudinal speed of sound": 1.19, "transverse speed of sound": 0.14, "Debye temperature": -14}, "vCPU_hours": 0.032, "longest_run": "Our DFT code, LDA relaxation in a fixed cell for the elastic constants (1 atom, 34×34×34 k-mesh, 1 step): 15 s on 4 vCPUs (Intel Xeon)"}], "GGAs": [{"method": "AM05, from the elastic constants", "program": "VASP 6.6.1", "structure_from": "AM05", "calculation": "Christoffel's equation for sound", "values": {"longitudinal speed of sound": 7.74, "transverse speed of sound": 4.2, "Debye temperature": 620}, "minus_measured": {"longitudinal speed of sound": 1.13, "transverse speed of sound": 0.2, "Debye temperature": -10}}, {"method": "BLYP, from the elastic constants", "program": "our DFT code", "structure_from": "BLYP", "calculation": "Christoffel's equation for sound", "magnetic_order_of_its_ground_state": "antiferromagnetic", "values": {"longitudinal speed of sound": 6.57, "transverse speed of sound": 3.9, "Debye temperature": 550}, "minus_measured": {"longitudinal speed of sound": -0.04, "transverse speed of sound": -0.1, "Debye temperature": -80}, "vCPU_hours": 0.11, "longest_run": "Our DFT code, BLYP relaxation in a fixed cell for the elastic constants (2 atoms, 28×28×28 k-mesh, spin-polarised, 1 step): 15 s on 16 vCPUs (AMD EPYC)"}, {"method": "PBE, from the elastic constants", "program": "our DFT code", "structure_from": "PBE", "calculation": "Christoffel's equation for sound", "magnetic_order_of_its_ground_state": "antiferromagnetic", "values": {"longitudinal speed of sound": 6.96, "transverse speed of sound": 4.16, "Debye temperature": 597}, "minus_measured": {"longitudinal speed of sound": 0.35, "transverse speed of sound": 0.16, "Debye temperature": -33}, "vCPU_hours": 0.18, "longest_run": "Our DFT code, PBE relaxation in a fixed cell for the elastic constants (2 atoms, 28×28×28 k-mesh, spin-polarised, 1 step): 27 s on 16 vCPUs (AMD EPYC)"}, {"method": "PBEsol, from the elastic constants", "program": "our DFT code", "structure_from": "PBEsol", "calculation": "Christoffel's equation for sound", "values": {"longitudinal speed of sound": 7.74, "transverse speed of sound": 4.18, "Debye temperature": 617}, "minus_measured": {"longitudinal speed of sound": 1.13, "transverse speed of sound": 0.18, "Debye temperature": -13}, "vCPU_hours": 0.027, "longest_run": "Our DFT code, PBEsol relaxation in a fixed cell for the elastic constants (1 atom, 33×33×33 k-mesh, 1 step): 13 s on 4 vCPUs (Intel Xeon)"}, {"method": "revPBE, from the elastic constants", "program": "our DFT code", "structure_from": "revPBE", "calculation": "Christoffel's equation for sound", "magnetic_order_of_its_ground_state": "antiferromagnetic", "values": {"longitudinal speed of sound": 6.63, "transverse speed of sound": 4.14, "Debye temperature": 585}, "minus_measured": {"longitudinal speed of sound": 0.02, "transverse speed of sound": 0.14, "Debye temperature": -45}, "vCPU_hours": 0.087, "longest_run": "Our DFT code, revPBE relaxation in a fixed cell for the elastic constants (2 atoms, 28×28×28 k-mesh, spin-polarised, 1 step): 9 s on 16 vCPUs (AMD EPYC)"}, {"method": "RPBE, from the elastic constants", "program": "our DFT code", "structure_from": "RPBE", "calculation": "Christoffel's equation for sound", "magnetic_order_of_its_ground_state": "antiferromagnetic", "values": {"longitudinal speed of sound": 6.51, "transverse speed of sound": 4.12, "Debye temperature": 580}, "minus_measured": {"longitudinal speed of sound": -0.1, "transverse speed of sound": 0.12, "Debye temperature": -50}, "vCPU_hours": 0.1, "longest_run": "Our DFT code, RPBE relaxation in a fixed cell for the elastic constants (2 atoms, 28×28×28 k-mesh, spin-polarised, 1 step): 11 s on 16 vCPUs (AMD EPYC)"}], "GGAs with dispersion forces": [{"method": "BEEF-vdW, from the elastic constants", "program": "VASP 6.6.1", "structure_from": "BEEF-vdW", "calculation": "Christoffel's equation for sound", "magnetic_order_of_its_ground_state": "antiferromagnetic", "values": {"longitudinal speed of sound": 6.7, "transverse speed of sound": 4.17, "Debye temperature": 591}, "minus_measured": {"longitudinal speed of sound": 0.09, "transverse speed of sound": 0.17, "Debye temperature": -39}}, {"method": "optB86b-vdW, from the elastic constants", "program": "VASP 6.6.1", "structure_from": "optB86b-vdW", "calculation": "Christoffel's equation for sound", "magnetic_order_of_its_ground_state": "antiferromagnetic", "values": {"longitudinal speed of sound": 7.21, "transverse speed of sound": 4.18, "Debye temperature": 606}, "minus_measured": {"longitudinal speed of sound": 0.6, "transverse speed of sound": 0.18, "Debye temperature": -24}}, {"method": "optB88-vdW, from the elastic constants", "program": "VASP 6.6.1", "structure_from": "optB88-vdW", "calculation": "Christoffel's equation for sound", "magnetic_order_of_its_ground_state": "antiferromagnetic", "values": {"longitudinal speed of sound": 7.0, "transverse speed of sound": 4.09, "Debye temperature": 588}, "minus_measured": {"longitudinal speed of sound": 0.39, "transverse speed of sound": 0.09, "Debye temperature": -42}}, {"method": "PBE+D3, from the elastic constants", "program": "our DFT code", "structure_from": "PBE+D3", "calculation": "Christoffel's equation for sound", "magnetic_order_of_its_ground_state": "antiferromagnetic", "values": {"longitudinal speed of sound": 7.29, "transverse speed of sound": 4.26, "Debye temperature": 619}, "minus_measured": {"longitudinal speed of sound": 0.68, "transverse speed of sound": 0.26, "Debye temperature": -11}, "vCPU_hours": 0.15, "longest_run": "Our DFT code, PBE+D3 relaxation in a fixed cell for the elastic constants (2 atoms, 29×29×29 k-mesh, spin-polarised, 1 step): 19 s on 16 vCPUs (Intel Xeon)"}, {"method": "rev-vdW-DF2, from the elastic constants", "program": "VASP 6.6.1", "structure_from": "rev-vdW-DF2", "calculation": "Christoffel's equation for sound", "magnetic_order_of_its_ground_state": "antiferromagnetic, undecided", "values": {"longitudinal speed of sound": 7.2, "transverse speed of sound": 4.15, "Debye temperature": 602}, "minus_measured": {"longitudinal speed of sound": 0.59, "transverse speed of sound": 0.15, "Debye temperature": -28}}, {"method": "revPBE+D3, from the elastic constants", "program": "our DFT code", "structure_from": "revPBE+D3", "calculation": "Christoffel's equation for sound", "magnetic_order_of_its_ground_state": "antiferromagnetic", "values": {"longitudinal speed of sound": 7.34, "transverse speed of sound": 4.34, "Debye temperature": 634}, "minus_measured": {"longitudinal speed of sound": 0.73, "transverse speed of sound": 0.34, "Debye temperature": 4}, "vCPU_hours": 0.11, "longest_run": "Our DFT code, revPBE+D3 relaxation in a fixed cell for the elastic constants (2 atoms, 29×29×29 k-mesh, spin-polarised, 1 step): 12 s on 16 vCPUs (AMD EPYC)"}, {"method": "rVV10, from the elastic constants", "program": "VASP 6.6.1", "structure_from": "rVV10", "calculation": "Christoffel's equation for sound", "magnetic_order_of_its_ground_state": "antiferromagnetic, undecided", "values": {"longitudinal speed of sound": 7.27, "transverse speed of sound": 4.21, "Debye temperature": 606}, "minus_measured": {"longitudinal speed of sound": 0.66, "transverse speed of sound": 0.21, "Debye temperature": -24}}, {"method": "vdW-DF-cx, from the elastic constants", "program": "VASP 6.6.1", "structure_from": "vdW-DF-cx", "calculation": "Christoffel's equation for sound", "magnetic_order_of_its_ground_state": "antiferromagnetic, undecided", "values": {"longitudinal speed of sound": 7.27, "transverse speed of sound": 4.18, "Debye temperature": 610}, "minus_measured": {"longitudinal speed of sound": 0.66, "transverse speed of sound": 0.18, "Debye temperature": -20}}, {"method": "vdW-DF2, from the elastic constants", "program": "VASP 6.6.1", "structure_from": "vdW-DF2", "calculation": "Christoffel's equation for sound", "magnetic_order_of_its_ground_state": "antiferromagnetic", "values": {"longitudinal speed of sound": 6.71, "transverse speed of sound": 3.99, "Debye temperature": 562}, "minus_measured": {"longitudinal speed of sound": 0.1, "transverse speed of sound": -0.01, "Debye temperature": -68}}, {"method": "vdW-DF3-opt2, from the elastic constants", "program": "VASP 6.6.1", "structure_from": "vdW-DF3-opt2", "calculation": "Christoffel's equation for sound", "magnetic_order_of_its_ground_state": "antiferromagnetic, undecided", "values": {"longitudinal speed of sound": 7.22, "transverse speed of sound": 4.15, "Debye temperature": 603}, "minus_measured": {"longitudinal speed of sound": 0.61, "transverse speed of sound": 0.15, "Debye temperature": -27}}], "meta-GGAs": [{"method": "LAK, from the elastic constants", "program": "VASP 6.6.1", "structure_from": "LAK", "calculation": "Christoffel's equation for sound", "magnetic_order_of_its_ground_state": "antiferromagnetic", "values": {"longitudinal speed of sound": 7.15, "transverse speed of sound": 4.71, "Debye temperature": 639}, "minus_measured": {"longitudinal speed of sound": 0.54, "transverse speed of sound": 0.71, "Debye temperature": 9}}, {"method": "MS2, from the elastic constants", "program": "VASP 6.6.1", "structure_from": "MS2", "calculation": "Christoffel's equation for sound", "magnetic_order_of_its_ground_state": "antiferromagnetic", "notes": ["In our tests on magnetic metals, MS2's runs in VASP on one structure settled in states up to 0.17 eV per atom apart."], "values": {"longitudinal speed of sound": 7.01, "transverse speed of sound": 4.52, "Debye temperature": 641}, "minus_measured": {"longitudinal speed of sound": 0.4, "transverse speed of sound": 0.52, "Debye temperature": 11}}, {"method": "OFR2, from the elastic constants", "program": "VASP 6.6.1", "structure_from": "OFR2", "calculation": "Christoffel's equation for sound", "magnetic_order_of_its_ground_state": "antiferromagnetic", "values": {"longitudinal speed of sound": 6.78, "transverse speed of sound": 4.31, "Debye temperature": 615}, "minus_measured": {"longitudinal speed of sound": 0.17, "transverse speed of sound": 0.31, "Debye temperature": -15}}, {"method": "r²SCAN+D3, from the elastic constants", "program": "our DFT code", "structure_from": "r²SCAN+D3", "calculation": "Christoffel's equation for sound", "magnetic_order_of_its_ground_state": "antiferromagnetic", "values": {"longitudinal speed of sound": 6.45, "transverse speed of sound": 4.33, "Debye temperature": 602}, "minus_measured": {"longitudinal speed of sound": -0.16, "transverse speed of sound": 0.33, "Debye temperature": -28}, "vCPU_hours": 0.28, "longest_run": "Our DFT code, r²SCAN+D3 relaxation in a fixed cell for the elastic constants (2 atoms, 28×28×28 k-mesh, spin-polarised, 1 step): 28 s on 16 vCPUs (AMD EPYC)"}, {"method": "r²SCAN+D4, from the elastic constants", "program": "our DFT code", "structure_from": "r²SCAN+D4", "calculation": "Christoffel's equation for sound", "magnetic_order_of_its_ground_state": "antiferromagnetic", "values": {"longitudinal speed of sound": 6.43, "transverse speed of sound": 4.31, "Debye temperature": 598}, "minus_measured": {"longitudinal speed of sound": -0.18, "transverse speed of sound": 0.31, "Debye temperature": -32}, "vCPU_hours": 0.26, "longest_run": "Our DFT code, r²SCAN+D4 relaxation in a fixed cell for the elastic constants (2 atoms, 28×28×28 k-mesh, spin-polarised, 1 step): 28 s on 16 vCPUs (AMD EPYC)"}, {"method": "r²SCAN+rVV10, from the elastic constants", "program": "our DFT code", "structure_from": "r²SCAN+rVV10", "calculation": "Christoffel's equation for sound", "magnetic_order_of_its_ground_state": "antiferromagnetic", "values": {"longitudinal speed of sound": 6.45, "transverse speed of sound": 4.33, "Debye temperature": 600}, "minus_measured": {"longitudinal speed of sound": -0.16, "transverse speed of sound": 0.33, "Debye temperature": -30}, "vCPU_hours": 0.32, "longest_run": "Our DFT code, r²SCAN+rVV10 relaxation in a fixed cell for the elastic constants (2 atoms, 28×28×28 k-mesh, spin-polarised, 1 step): 32 s on 16 vCPUs (AMD EPYC)"}, {"method": "r²SCAN, from the elastic constants", "program": "our DFT code", "structure_from": "r²SCAN", "calculation": "Christoffel's equation for sound", "magnetic_order_of_its_ground_state": "antiferromagnetic", "values": {"longitudinal speed of sound": 6.38, "transverse speed of sound": 4.29, "Debye temperature": 592}, "minus_measured": {"longitudinal speed of sound": -0.23, "transverse speed of sound": 0.29, "Debye temperature": -38}, "vCPU_hours": 0.28, "longest_run": "Our DFT code, r²SCAN relaxation in a fixed cell for the elastic constants (2 atoms, 28×28×28 k-mesh, spin-polarised, 1 step): 33 s on 16 vCPUs (AMD EPYC)"}, {"method": "r²SCAN, from the elastic constants", "program": "VASP 6.6.1", "structure_from": "r²SCAN", "calculation": "Christoffel's equation for sound", "magnetic_order_of_its_ground_state": "antiferromagnetic", "values": {"longitudinal speed of sound": 6.36, "transverse speed of sound": 4.29, "Debye temperature": 592}, "minus_measured": {"longitudinal speed of sound": -0.25, "transverse speed of sound": 0.29, "Debye temperature": -38}}], "hybrid functionals": [{"method": "B3LYP, from the polycrystal's moduli", "program": "our DFT code", "structure_from": "B3LYP", "calculation": "small strains in a hybrid", "magnetic_order_of_its_ground_state": "antiferromagnetic", "notes": ["With unscreened exchange a metal's shear constants may be further off."], "caution": "Some of these results are doubtful; see the notes after them.", "values": {"Debye temperature": 535}, "minus_measured": {"Debye temperature": -95}, "vCPU_hours": 5.1, "longest_run": "Our DFT code, B3LYP single point for the elastic constants (2 atoms, 2,000 k-points, spin-polarised): 5.2 min on 16 vCPUs (Intel Xeon)", "notes_on_the_results": {"notes": ["Our DFT code strained the relaxed crystal in B3LYP. Its largest moment is 3.09 μB. Its stresses are corrected for a coarse k-mesh by runs of r²SCAN.", "With 2,000 k-points on the coarse mesh in place of 1,458, the bulk and shear moduli are 89.7 and 95.8 GPa, and single strains' stiffnesses move by up to 1%."]}}, {"method": "HSE06+D3, from the polycrystal's moduli", "program": "our DFT code", "structure_from": "HSE06+D3", "calculation": "small strains in HSE06", "magnetic_order_of_its_ground_state": "antiferromagnetic", "caution": "Some of these results are doubtful; see the notes after them.", "values": {"Debye temperature": 600}, "minus_measured": {"Debye temperature": -30}, "vCPU_hours": 3.6, "longest_run": "Our DFT code, HSE06+D3 single point for the elastic constants (2 atoms, 2,000 k-points, spin-polarised): 4.1 min on 16 vCPUs (Intel Xeon)", "notes_on_the_results": {"notes": ["Our DFT code strained the relaxed crystal in HSE06+D3. Its largest moment is 3.07 μB. Its stresses are corrected for a coarse k-mesh by runs of r²SCAN+rVV10.", "With 2,000 k-points on the coarse mesh in place of 1,458, the bulk and shear moduli are 116 and 123 GPa, and single strains' stiffnesses move by up to 1%."]}}, {"method": "HSE06, from the polycrystal's moduli", "program": "our DFT code", "structure_from": "HSE06", "calculation": "small strains in HSE06", "magnetic_order_of_its_ground_state": "antiferromagnetic", "caution": "Some of these results are doubtful; see the notes after them.", "values": {"Debye temperature": 547}, "minus_measured": {"Debye temperature": -83}, "vCPU_hours": 3.6, "longest_run": "Our DFT code, HSE06 relaxation in a fixed cell for the elastic constants (2 atoms, 1,458 k-points, spin-polarised, 1 step): 3.8 min on 16 vCPUs (AMD EPYC)", "notes_on_the_results": {"notes": ["Our DFT code strained the relaxed crystal in HSE06. Its largest moment is 3.24 μB. Its stresses are corrected for a coarse k-mesh by runs of r²SCAN.", "With 2,000 k-points on the coarse mesh in place of 1,458, the bulk and shear moduli are 89.1 and 100 GPa, and single strains' stiffnesses move by up to 1%."]}}, {"method": "HSEsol, from the polycrystal's moduli", "program": "our DFT code", "structure_from": "HSEsol", "calculation": "small strains in a hybrid", "magnetic_order_of_its_ground_state": "antiferromagnetic", "caution": "Some of these results are doubtful; see the notes after them.", "values": {"Debye temperature": 585}, "minus_measured": {"Debye temperature": -45}, "vCPU_hours": 4.1, "longest_run": "Our DFT code, HSEsol single point for the elastic constants (2 atoms, 2,000 k-points, spin-polarised): 3.5 min on 16 vCPUs (Intel Xeon)", "notes_on_the_results": {"notes": ["Our DFT code strained the relaxed crystal in HSEsol. Its largest moment is 3.06 μB. Its stresses are corrected for a coarse k-mesh by runs of r²SCAN.", "With 2,000 k-points on the coarse mesh in place of 1,458, the bulk and shear moduli are 110 and 117 GPa, and single strains' stiffnesses move by up to 1%."]}}, {"method": "r²SCAN0, from the polycrystal's moduli", "program": "our DFT code", "structure_from": "r²SCAN0", "calculation": "small strains in a hybrid", "magnetic_order_of_its_ground_state": "antiferromagnetic", "notes": ["With unscreened exchange a metal's shear constants may be further off."], "caution": "Some of these results are doubtful; see the notes after them.", "values": {"Debye temperature": 547}, "minus_measured": {"Debye temperature": -83}, "vCPU_hours": 5.0, "longest_run": "Our DFT code, r²SCAN0 single point for the elastic constants (2 atoms, 2,000 k-points, spin-polarised): 5.9 min on 16 vCPUs (Intel Xeon)", "notes_on_the_results": {"notes": ["Our DFT code strained the relaxed crystal in r²SCAN0. Its largest moment is 3.38 μB. Its stresses are corrected for a coarse k-mesh by runs of r²SCAN.", "With 2,000 k-points on the coarse mesh in place of 1,458, the bulk and shear moduli are 85.5 and 101 GPa, and single strains' stiffnesses move by up to 2%."]}}, {"method": "r²SCANh, from the polycrystal's moduli", "program": "our DFT code", "structure_from": "r²SCANh", "calculation": "small strains in a hybrid", "magnetic_order_of_its_ground_state": "antiferromagnetic", "notes": ["With unscreened exchange a metal's shear constants may be further off."], "caution": "Some of these results are doubtful; see the notes after them.", "values": {"Debye temperature": 584}, "minus_measured": {"Debye temperature": -46}, "vCPU_hours": 4.8, "longest_run": "Our DFT code, r²SCANh single point for the elastic constants (2 atoms, 2,000 k-points, spin-polarised): 4.3 min on 16 vCPUs (AMD EPYC)", "notes_on_the_results": {"notes": ["Our DFT code strained the relaxed crystal in r²SCANh. Its largest moment is 3.02 μB. Its stresses are corrected for a coarse k-mesh by runs of r²SCAN.", "With 2,000 k-points on the coarse mesh in place of 1,458, the bulk and shear moduli are 108 and 116 GPa, and single strains' stiffnesses move by up to 1%."]}}]}, "without_a_value": [{"methods": ["Christoffel's equation for sound, on PBE+U in our DFT code"], "why": "Our set-up doesn't run it: It has no ground state to start from. PBE+U's Hubbard U and elements' energies were fitted to oxides, and don't hold in an alloy."}, {"methods": ["small strains in a hybrid, on PBE0 in our DFT code"], "why": "It ran, and gave no value of this that we count. Its report says: There are no reliable elastic constants in PBE0. A cell loses over half of its gap, as it does where the electrons end in another state."}, {"methods": ["Christoffel's equation for sound, on SCAN in VASP"], "why": "It ran, and gave no value of this that we count. Its report says: Sound, from the elastic constants by VASP's SCAN: not settled. A strained cell lies 1.9 meV per atom lower than it would if its stress were linear in the strain, so the stresses give no reliable elastic constants. That can happen where a strain lets an open shell's orbitals or spins settle into another state, or where the crystal is near an instability."}, {"methods": ["Christoffel's equation for sound, on revTPSS in VASP"], "why": "It ran, and gave no value of this that we count. Its report says: Sound, from the elastic constants by VASP's revTPSS: not settled. A strained cell lies 3.3 meV per atom lower than it would if its stress were linear in the strain, so the stresses give no reliable elastic constants. That can happen where a strain lets an open shell's orbitals or spins settle into another state, or where the crystal is near an instability."}], "notes_on_the_results": {"notes_on_several_methods": [{"methods": ["B3LYP, from the polycrystal's moduli", "HSE06+D3, from the polycrystal's moduli", "HSE06, from the polycrystal's moduli", "HSEsol, from the polycrystal's moduli", "r²SCAN0, from the polycrystal's moduli", "r²SCANh, from the polycrystal's moduli"], "note": "r²SCAN has next to no gap there, so that correction is rough."}]}}